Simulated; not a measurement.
{"formula": "HfPd3", "space_group": "P6_3/mmc", "property": "cell", "units": {"volume": "Å³ per atom", "a": "Å", "c": "Å"}, "notes": ["The measured volume is a single paper's, mostly at room temperature, and other papers' can differ from it by 1 or 2%.", "A calculated cell leaves out zero-point and thermal expansion, unless its method names them.", "The starting structure is a measured one from the Crystallography Open Database, with 16 atoms in the primitive cell.", "A method without structure_from relaxed the crystal itself. Its time sums all of its runs on this crystal, with any search of magnetic orders. A method with structure_from starts from that ground state, whose runs its time leaves out, and so does one with relaxed_again_from, which then relaxes the crystal by its own method. Runs on elements and free atoms, which many crystals share, are mostly left out too. Machines differ, so like runs' times can differ severalfold. K-points are counted before symmetry."], "measured": [{"quantity": "volume", "value": 15.57, "conditions": "at an unlisted temperature", "source": "Transactions of the Metallurgical Society of AIME 215, 976, 1959; COD 1523506"}, {"quantity": "a", "value": 5.595, "conditions": "at an unlisted temperature", "source": "Transactions of the Metallurgical Society of AIME 215, 976, 1959; COD 1523506"}, {"quantity": "c", "value": 9.192, "conditions": "at an unlisted temperature", "source": "Transactions of the Metallurgical Society of AIME 215, 976, 1959; COD 1523506"}], "calculated": {"learned potentials": [{"method": "MACE-MPA-0 (a learned potential that was trained on PBE), at its own relaxed structure and not DFT's", "program": "UPET 0.3.1; MACE 0.3.16; ASE 3.30", "calculation": "a look by learned potentials", "values": {"volume": 16.18}, "minus_measured": {"volume": 0.61}, "vCPU_hours": 0.61, "longest_run": "The learned potentials MACE-MPA-0, PET-MAD, PET-OMat and PET-OMATPES, relaxation in each (20 atoms): 58 s on 4 vCPUs (AMD EPYC)", "time_is_shared_with": ["PET-MAD", "PET-OMATPES", "PET-OMat"]}, {"method": "PET-MAD (a learned potential that was trained on r²SCAN), at its own relaxed structure and not DFT's", "program": "UPET 0.3.1; MACE 0.3.16; ASE 3.30", "calculation": "a look by learned potentials", "values": {"volume": 15.74}, "minus_measured": {"volume": 0.17}, "vCPU_hours": 0.61, "longest_run": "The learned potentials MACE-MPA-0, PET-MAD, PET-OMat and PET-OMATPES, relaxation in each (20 atoms): 58 s on 4 vCPUs (AMD EPYC)", "time_is_shared_with": ["PET-OMATPES", "PET-OMat", "MACE-MPA-0"]}, {"method": "PET-OMat (a learned potential that was trained on PBE), at its own relaxed structure and not DFT's", "program": "UPET 0.3.1; MACE 0.3.16; ASE 3.30", "calculation": "a look by learned potentials", "values": {"volume": 16.11}, "minus_measured": {"volume": 0.54}, "vCPU_hours": 0.61, "longest_run": "The learned potentials MACE-MPA-0, PET-MAD, PET-OMat and PET-OMATPES, relaxation in each (20 atoms): 58 s on 4 vCPUs (AMD EPYC)", "time_is_shared_with": ["PET-MAD", "PET-OMATPES", "MACE-MPA-0"]}, {"method": "PET-OMATPES (a learned potential that was trained on r²SCAN), at its own relaxed structure and not DFT's", "program": "UPET 0.3.1; MACE 0.3.16; ASE 3.30", "calculation": "a look by learned potentials", "values": {"volume": 15.76}, "minus_measured": {"volume": 0.19}, "vCPU_hours": 0.61, "longest_run": "The learned potentials MACE-MPA-0, PET-MAD, PET-OMat and PET-OMATPES, relaxation in each (20 atoms): 58 s on 4 vCPUs (AMD EPYC)", "time_is_shared_with": ["PET-MAD", "PET-OMat", "MACE-MPA-0"]}], "the local density approximation": [{"method": "LDA", "program": "our DFT code", "values": {"volume": 15.07, "a": 5.537, "c": 9.083}, "minus_measured": {"volume": -0.5, "a": -0.058, "c": -0.109}, "volume_above_measured_percent": -3.2, "vCPU_hours": 0.2, "longest_run": "Our DFT code, LDA single point (16 atoms, 486 k-points): 37 s on 4 vCPUs (Intel Xeon)"}], "GGAs": [{"method": "AM05", "program": "VASP 6.6.1", "values": {"volume": 15.39, "a": 5.576, "c": 9.147}, "minus_measured": {"volume": -0.18, "a": -0.019, "c": -0.045}, "volume_above_measured_percent": -1.2}, {"method": "BLYP", "program": "our DFT code", "values": {"volume": 17.0, "a": 5.759, "c": 9.469}, "minus_measured": {"volume": 1.43, "a": 0.164, "c": 0.277}, "volume_above_measured_percent": 9.1, "vCPU_hours": 0.22, "longest_run": "Our DFT code, BLYP relaxation (16 atoms, 196 k-points, 6 steps): 42 s on 4 vCPUs (Intel Xeon)"}, {"method": "PBE", "program": "VASP 6.6.1", "values": {"volume": 16.14, "a": 5.665, "c": 9.29}, "minus_measured": {"volume": 0.57, "a": 0.07, "c": 0.098}, "volume_above_measured_percent": 3.6}, {"method": "PBE", "program": "our DFT code", "values": {"volume": 16.18, "a": 5.668, "c": 9.303}, "minus_measured": {"volume": 0.61, "a": 0.073, "c": 0.111}, "volume_above_measured_percent": 3.9, "vCPU_hours": 0.2, "longest_run": "Our DFT code, PBE relaxation (16 atoms, 196 k-points, 5 steps): 36 s on 4 vCPUs (Intel Xeon)"}, {"method": "PBEsol", "program": "our DFT code", "values": {"volume": 15.48, "a": 5.587, "c": 9.163}, "minus_measured": {"volume": -0.09, "a": -0.008, "c": -0.029}, "volume_above_measured_percent": -0.6, "vCPU_hours": 0.2, "longest_run": "Our DFT code, PBEsol relaxation (16 atoms, 196 k-points, 5 steps): 33 s on 4 vCPUs (Intel Xeon)"}, {"method": "PBEsol", "program": "VASP 6.6.1", "values": {"volume": 15.45, "a": 5.584, "c": 9.154}, "minus_measured": {"volume": -0.12, "a": -0.011, "c": -0.038}, "volume_above_measured_percent": -0.8}, {"method": "revPBE", "program": "our DFT code", "values": {"volume": 16.46, "a": 5.7, "c": 9.356}, "minus_measured": {"volume": 0.89, "a": 0.105, "c": 0.164}, "volume_above_measured_percent": 5.7, "vCPU_hours": 0.35, "longest_run": "Our DFT code, revPBE single point with band energies (16 atoms, 245 k-points, bands at 90 k-points): 41 s on 16 vCPUs (Intel Xeon)"}, {"method": "RPBE", "program": "our DFT code", "values": {"volume": 16.57, "a": 5.713, "c": 9.377}, "minus_measured": {"volume": 1.0, "a": 0.118, "c": 0.185}, "volume_above_measured_percent": 6.4, "vCPU_hours": 0.21, "longest_run": "Our DFT code, RPBE relaxation (16 atoms, 196 k-points, 6 steps): 41 s on 4 vCPUs (Intel Xeon)"}], "GGAs with dispersion forces": [{"method": "BEEF-vdW", "program": "VASP 6.6.1", "values": {"volume": 16.42, "a": 5.696, "c": 9.352}, "minus_measured": {"volume": 0.85, "a": 0.101, "c": 0.16}, "volume_above_measured_percent": 5.4}, {"method": "optB86b-vdW", "program": "VASP 6.6.1", "values": {"volume": 15.74, "a": 5.618, "c": 9.217}, "minus_measured": {"volume": 0.17, "a": 0.023, "c": 0.025}, "volume_above_measured_percent": 1.1}, {"method": "optB88-vdW", "program": "VASP 6.6.1", "values": {"volume": 16.05, "a": 5.653, "c": 9.282}, "minus_measured": {"volume": 0.48, "a": 0.058, "c": 0.09}, "volume_above_measured_percent": 3.1}, {"method": "PBE+D3", "program": "our DFT code", "values": {"volume": 15.62, "a": 5.603, "c": 9.192}, "minus_measured": {"volume": 0.05, "a": 0.008, "c": 0.0}, "volume_above_measured_percent": 0.3, "vCPU_hours": 0.24, "longest_run": "Our DFT code, PBE+D3 relaxation (16 atoms, 196 k-points, 5 steps): 33 s on 4 vCPUs (Intel Xeon)"}, {"method": "rev-vdW-DF2", "program": "VASP 6.6.1", "values": {"volume": 15.8, "a": 5.624, "c": 9.227}, "minus_measured": {"volume": 0.23, "a": 0.029, "c": 0.035}, "volume_above_measured_percent": 1.4}, {"method": "revPBE+D3", "program": "our DFT code", "values": {"volume": 15.39, "a": 5.576, "c": 9.144}, "minus_measured": {"volume": -0.18, "a": -0.019, "c": -0.048}, "volume_above_measured_percent": -1.2, "vCPU_hours": 0.22, "longest_run": "Our DFT code, revPBE+D3 relaxation (16 atoms, 196 k-points, 6 steps): 37 s on 4 vCPUs (Intel Xeon)"}, {"method": "rVV10", "program": "VASP 6.6.1", "values": {"volume": 16.5, "a": 5.705, "c": 9.364}, "minus_measured": {"volume": 0.93, "a": 0.11, "c": 0.172}, "volume_above_measured_percent": 5.9}, {"method": "vdW-DF-cx", "program": "VASP 6.6.1", "values": {"volume": 15.52, "a": 5.591, "c": 9.17}, "minus_measured": {"volume": -0.05, "a": -0.004, "c": -0.022}, "volume_above_measured_percent": -0.4}, {"method": "vdW-DF2", "program": "VASP 6.6.1", "values": {"volume": 17.52, "a": 5.819, "c": 9.561}, "minus_measured": {"volume": 1.95, "a": 0.224, "c": 0.369}, "volume_above_measured_percent": 12.5}, {"method": "vdW-DF3-opt2", "program": "VASP 6.6.1", "values": {"volume": 15.74, "a": 5.617, "c": 9.217}, "minus_measured": {"volume": 0.17, "a": 0.022, "c": 0.025}, "volume_above_measured_percent": 1.1}], "meta-GGAs": [{"method": "LAK", "program": "VASP 6.6.1", "values": {"volume": 16.65, "a": 5.725, "c": 9.382}, "minus_measured": {"volume": 1.08, "a": 0.13, "c": 0.19}, "volume_above_measured_percent": 6.9}, {"method": "MS2", "program": "VASP 6.6.1", "values": {"volume": 15.47, "a": 5.585, "c": 9.162}, "minus_measured": {"volume": -0.1, "a": -0.01, "c": -0.03}, "volume_above_measured_percent": -0.7}, {"method": "OFR2", "program": "VASP 6.6.1", "values": {"volume": 15.51, "a": 5.589, "c": 9.17}, "minus_measured": {"volume": -0.06, "a": -0.006, "c": -0.022}, "volume_above_measured_percent": -0.4}, {"method": "revTPSS", "program": "VASP 6.6.1", "values": {"volume": 15.48, "a": 5.587, "c": 9.159}, "minus_measured": {"volume": -0.09, "a": -0.008, "c": -0.033}, "volume_above_measured_percent": -0.6}, {"method": "r²SCAN", "program": "our DFT code", "values": {"volume": 15.78, "a": 5.62, "c": 9.228}, "minus_measured": {"volume": 0.21, "a": 0.025, "c": 0.036}, "volume_above_measured_percent": 1.3, "vCPU_hours": 0.31, "longest_run": "Our DFT code, r²SCAN single point (16 atoms, 486 k-points): 33 s on 4 vCPUs (AMD EPYC)"}, {"method": "r²SCAN", "program": "VASP 6.6.1", "values": {"volume": 15.73, "a": 5.615, "c": 9.22}, "minus_measured": {"volume": 0.16, "a": 0.02, "c": 0.028}, "volume_above_measured_percent": 1.0}, {"method": "r²SCAN", "program": "ABINIT 10.8.3", "values": {"volume": 15.81, "a": 5.625, "c": 9.232}, "minus_measured": {"volume": 0.24, "a": 0.03, "c": 0.04}, "volume_above_measured_percent": 1.5}, {"method": "r²SCAN+D3", "program": "our DFT code", "values": {"volume": 15.53, "a": 5.591, "c": 9.179}, "minus_measured": {"volume": -0.04, "a": -0.004, "c": -0.013}, "volume_above_measured_percent": -0.3, "vCPU_hours": 0.27, "longest_run": "Our DFT code, r²SCAN+D3 single point (16 atoms, 196 k-points, spin-polarised, light settings): 40 s on 4 vCPUs (Intel Xeon)"}, {"method": "r²SCAN+D4", "program": "our DFT code", "values": {"volume": 15.68, "a": 5.609, "c": 9.208}, "minus_measured": {"volume": 0.11, "a": 0.014, "c": 0.016}, "volume_above_measured_percent": 0.7, "vCPU_hours": 0.47, "longest_run": "Our DFT code, r²SCAN+D4 single point with band energies (16 atoms, 245 k-points, bands at 90 k-points): 42 s on 16 vCPUs (Intel Xeon)"}, {"method": "r²SCAN+rVV10", "program": "our DFT code", "values": {"volume": 15.59, "a": 5.598, "c": 9.19}, "minus_measured": {"volume": 0.02, "a": 0.003, "c": -0.002}, "volume_above_measured_percent": 0.1, "vCPU_hours": 0.43, "longest_run": "Our DFT code, r²SCAN+rVV10 single point (16 atoms, 486 k-points): 30 s on 16 vCPUs (Intel Xeon)"}, {"method": "r²SCAN-L", "program": "VASP 6.6.1", "values": {"volume": 16.07, "a": 5.656, "c": 9.278}, "minus_measured": {"volume": 0.5, "a": 0.061, "c": 0.086}, "volume_above_measured_percent": 3.2}, {"method": "SCAN", "program": "VASP 6.6.1", "values": {"volume": 15.49, "a": 5.586, "c": 9.167}, "minus_measured": {"volume": -0.08, "a": -0.009, "c": -0.025}, "volume_above_measured_percent": -0.6}], "hybrid functionals": [{"method": "B3LYP", "program": "our DFT code", "values": {"volume": 16.5, "a": 5.704, "c": 9.373}, "minus_measured": {"volume": 0.93, "a": 0.109, "c": 0.181}, "volume_above_measured_percent": 6.0, "vCPU_hours": 7.3, "longest_run": "Our DFT code, B3LYP relaxation (16 atoms, 75 k-points, 6 steps): 5.1 min on 32 vCPUs (Intel Xeon)"}, {"method": "HSE06", "program": "our DFT code", "values": {"volume": 15.78, "a": 5.62, "c": 9.228}, "minus_measured": {"volume": 0.21, "a": 0.025, "c": 0.036}, "volume_above_measured_percent": 1.3, "vCPU_hours": 3.7, "longest_run": "Our DFT code, HSE06 single point (16 atoms, 75 k-points, spin-polarised): 2.9 min on 32 vCPUs (Intel Xeon)"}, {"method": "HSE06+D3", "program": "our DFT code", "values": {"volume": 15.07, "a": 5.536, "c": 9.087}, "minus_measured": {"volume": -0.5, "a": -0.059, "c": -0.105}, "volume_above_measured_percent": -3.2, "vCPU_hours": 5.8, "longest_run": "Our DFT code, HSE06+D3 relaxation (16 atoms, 75 k-points, 5 steps): 4.4 min on 32 vCPUs (Intel Xeon)"}, {"method": "HSEsol", "program": "our DFT code", "values": {"volume": 15.35, "a": 5.569, "c": 9.143}, "minus_measured": {"volume": -0.22, "a": -0.026, "c": -0.049}, "volume_above_measured_percent": -1.5, "vCPU_hours": 5.3, "longest_run": "Our DFT code, HSEsol single point (16 atoms, 75 k-points, spin-polarised): 2.9 min on 32 vCPUs (Intel Xeon)"}, {"method": "PBE0", "program": "our DFT code", "values": {"volume": 15.8, "a": 5.621, "c": 9.237}, "minus_measured": {"volume": 0.23, "a": 0.026, "c": 0.045}, "volume_above_measured_percent": 1.4, "vCPU_hours": 8.1, "longest_run": "Our DFT code, PBE0 relaxation (16 atoms, 75 k-points, 4 steps): 6.2 min on 32 vCPUs (AMD EPYC)"}, {"method": "r²SCAN0", "program": "our DFT code", "values": {"volume": 15.57, "a": 5.594, "c": 9.195}, "minus_measured": {"volume": 0.0, "a": -0.001, "c": 0.003}, "volume_above_measured_percent": 0.0, "vCPU_hours": 4.5, "longest_run": "Our DFT code, r²SCAN0 relaxation (16 atoms, 75 k-points, 5 steps): 3.0 min on 32 vCPUs (AMD EPYC)"}, {"method": "r²SCANh", "program": "our DFT code", "values": {"volume": 15.69, "a": 5.611, "c": 9.207}, "minus_measured": {"volume": 0.12, "a": 0.016, "c": 0.015}, "volume_above_measured_percent": 0.7, "vCPU_hours": 4.9, "longest_run": "Our DFT code, r²SCANh single point (16 atoms, 75 k-points, spin-polarised): 3.6 min on 32 vCPUs (Intel Xeon)"}]}, "without_a_value": [{"methods": ["HSE06 in VASP"], "why": "It gave no result. The cell is over our size limit for HSE06 in VASP, which counts its volume, electrons and k-points."}]}